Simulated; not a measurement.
{"formula": "Cu3VS4", "space_group": "P-43m", "property": "cell", "units": {"volume": "Å³ per atom", "a": "Å"}, "notes": ["The measured volume is a single paper's, mostly at room temperature, and other papers' can differ from it by 1 or 2%.", "A calculated cell leaves out zero-point and thermal expansion, unless its method names them.", "The starting structure is a measured one from the Crystallography Open Database, with 8 atoms in the primitive cell.", "The ground states with a U are in PBE+U (U = 2.4 eV on V).", "A method without structure_from relaxed the crystal itself. Its time sums all of its runs on this crystal, with any search of magnetic orders. A method with structure_from starts from that ground state, whose runs its time leaves out, and so does one with relaxed_again_from, which then relaxes the crystal by its own method. Runs on elements and free atoms, which many crystals share, are mostly left out too. Machines differ, so like runs' times can differ severalfold. K-points are counted before symmetry."], "measured": [{"quantity": "volume", "value": 19.59, "conditions": "at an unlisted temperature", "source": "Trojer, American Mineralogist 51, 890, 1966; COD 9000142"}, {"quantity": "a", "value": 5.391, "conditions": "at an unlisted temperature", "source": "Trojer, American Mineralogist 51, 890, 1966; COD 9000142"}], "calculated": {"the local density approximation": [{"method": "LDA", "program": "our DFT code", "values": {"volume": 18.02, "a": 5.243}, "minus_measured": {"volume": -1.57, "a": -0.148}, "volume_above_measured_percent": -8.0, "vCPU_hours": 0.024, "longest_run": "Our DFT code, LDA relaxation (8 atoms, 54 k-points, 5 steps): 6 s on 4 vCPUs (AMD EPYC)"}], "GGAs": [{"method": "AM05", "program": "VASP 6.6.1", "values": {"volume": 19.07, "a": 5.344}, "minus_measured": {"volume": -0.52, "a": -0.047}, "volume_above_measured_percent": -2.6}, {"method": "BLYP", "program": "our DFT code", "values": {"volume": 21.67, "a": 5.576}, "minus_measured": {"volume": 2.08, "a": 0.185}, "volume_above_measured_percent": 10.6, "vCPU_hours": 0.036, "longest_run": "Our DFT code, BLYP relaxation (8 atoms, 54 k-points, 6 steps): 9 s on 4 vCPUs (AMD EPYC)"}, {"method": "PBE", "program": "VASP 6.6.1", "values": {"volume": 20.07, "a": 5.435}, "minus_measured": {"volume": 0.48, "a": 0.044}, "volume_above_measured_percent": 2.5}, {"method": "PBE", "program": "our DFT code", "values": {"volume": 20.04, "a": 5.432}, "minus_measured": {"volume": 0.45, "a": 0.041}, "volume_above_measured_percent": 2.3, "vCPU_hours": 0.027, "longest_run": "Our DFT code, PBE relaxation (8 atoms, 54 k-points, 5 steps): 7 s on 4 vCPUs (AMD EPYC)"}, {"method": "PBEsol", "program": "our DFT code", "values": {"volume": 18.79, "a": 5.317}, "minus_measured": {"volume": -0.8, "a": -0.074}, "volume_above_measured_percent": -4.1, "vCPU_hours": 0.031, "longest_run": "Our DFT code, PBEsol relaxation (8 atoms, 54 k-points, 4 steps): 10 s on 4 vCPUs (Intel Xeon)"}, {"method": "PBEsol", "program": "VASP 6.6.1", "values": {"volume": 18.85, "a": 5.322}, "minus_measured": {"volume": -0.74, "a": -0.069}, "volume_above_measured_percent": -3.8}, {"method": "revPBE", "program": "our DFT code", "values": {"volume": 20.83, "a": 5.503}, "minus_measured": {"volume": 1.24, "a": 0.112}, "volume_above_measured_percent": 6.3, "vCPU_hours": 0.033, "longest_run": "Our DFT code, revPBE relaxation (8 atoms, 54 k-points, 7 steps): 9 s on 4 vCPUs (AMD EPYC)"}, {"method": "RPBE", "program": "our DFT code", "values": {"volume": 21.1, "a": 5.527}, "minus_measured": {"volume": 1.51, "a": 0.136}, "volume_above_measured_percent": 7.7, "vCPU_hours": 0.041, "longest_run": "Our DFT code, RPBE relaxation (8 atoms, 54 k-points, 7 steps): 10 s on 4 vCPUs (AMD EPYC)"}], "GGAs with dispersion forces": [{"method": "BEEF-vdW", "program": "VASP 6.6.1", "values": {"volume": 20.46, "a": 5.47}, "minus_measured": {"volume": 0.87, "a": 0.079}, "volume_above_measured_percent": 4.5}, {"method": "optB86b-vdW", "program": "VASP 6.6.1", "values": {"volume": 19.23, "a": 5.359}, "minus_measured": {"volume": -0.36, "a": -0.032}, "volume_above_measured_percent": -1.8}, {"method": "optB88-vdW", "program": "VASP 6.6.1", "values": {"volume": 19.7, "a": 5.402}, "minus_measured": {"volume": 0.11, "a": 0.011}, "volume_above_measured_percent": 0.6}, {"method": "PBE+D3", "program": "our DFT code", "values": {"volume": 18.72, "a": 5.311}, "minus_measured": {"volume": -0.87, "a": -0.08}, "volume_above_measured_percent": -4.4, "vCPU_hours": 0.027, "longest_run": "Our DFT code, PBE+D3 relaxation (8 atoms, 54 k-points, 5 steps): 6 s on 4 vCPUs (AMD EPYC)"}, {"method": "rev-vdW-DF2", "program": "VASP 6.6.1", "values": {"volume": 19.34, "a": 5.368}, "minus_measured": {"volume": -0.25, "a": -0.023}, "volume_above_measured_percent": -1.3}, {"method": "revPBE+D3", "program": "our DFT code", "values": {"volume": 18.07, "a": 5.249}, "minus_measured": {"volume": -1.52, "a": -0.142}, "volume_above_measured_percent": -7.7, "vCPU_hours": 0.031, "longest_run": "Our DFT code, revPBE+D3 relaxation (8 atoms, 54 k-points, 5 steps): 7 s on 4 vCPUs (AMD EPYC)"}, {"method": "rVV10", "program": "VASP 6.6.1", "values": {"volume": 19.89, "a": 5.419}, "minus_measured": {"volume": 0.3, "a": 0.028}, "volume_above_measured_percent": 1.5}, {"method": "vdW-DF-cx", "program": "VASP 6.6.1", "values": {"volume": 18.93, "a": 5.33}, "minus_measured": {"volume": -0.66, "a": -0.061}, "volume_above_measured_percent": -3.3}, {"method": "vdW-DF2", "program": "VASP 6.6.1", "values": {"volume": 21.75, "a": 5.583}, "minus_measured": {"volume": 2.16, "a": 0.192}, "volume_above_measured_percent": 11.0}, {"method": "vdW-DF3-opt2", "program": "VASP 6.6.1", "values": {"volume": 19.19, "a": 5.355}, "minus_measured": {"volume": -0.4, "a": -0.036}, "volume_above_measured_percent": -2.0}], "meta-GGAs": [{"method": "LAK", "program": "VASP 6.6.1", "values": {"volume": 20.44, "a": 5.468}, "minus_measured": {"volume": 0.85, "a": 0.077}, "volume_above_measured_percent": 4.4}, {"method": "MS2", "program": "VASP 6.6.1", "values": {"volume": 19.33, "a": 5.367}, "minus_measured": {"volume": -0.26, "a": -0.024}, "volume_above_measured_percent": -1.3}, {"method": "OFR2", "program": "VASP 6.6.1", "values": {"volume": 18.97, "a": 5.334}, "minus_measured": {"volume": -0.62, "a": -0.057}, "volume_above_measured_percent": -3.2}, {"method": "revTPSS", "program": "VASP 6.6.1", "values": {"volume": 19.2, "a": 5.355}, "minus_measured": {"volume": -0.39, "a": -0.036}, "volume_above_measured_percent": -2.0}, {"method": "r²SCAN", "program": "our DFT code", "values": {"volume": 19.43, "a": 5.377}, "minus_measured": {"volume": -0.16, "a": -0.014}, "volume_above_measured_percent": -0.8, "vCPU_hours": 0.053, "longest_run": "Our DFT code, r²SCAN single point with band energies (8 atoms, 54 k-points, bands at 36 k-points): 14 s on 4 vCPUs (Intel Xeon)"}, {"method": "r²SCAN", "program": "VASP 6.6.1", "values": {"volume": 19.43, "a": 5.377}, "minus_measured": {"volume": -0.16, "a": -0.014}, "volume_above_measured_percent": -0.8}, {"method": "r²SCAN", "program": "ABINIT 10.8.3", "values": {"volume": 19.53, "a": 5.386}, "minus_measured": {"volume": -0.06, "a": -0.005}, "volume_above_measured_percent": -0.3}, {"method": "r²SCAN+D3", "program": "our DFT code", "values": {"volume": 18.87, "a": 5.325}, "minus_measured": {"volume": -0.72, "a": -0.066}, "volume_above_measured_percent": -3.6, "vCPU_hours": 0.05, "longest_run": "Our DFT code, r²SCAN+D3 single point with band energies (8 atoms, 54 k-points, bands at 36 k-points): 12 s on 4 vCPUs (Intel Xeon)"}, {"method": "r²SCAN+D4", "program": "our DFT code", "values": {"volume": 19.06, "a": 5.342}, "minus_measured": {"volume": -0.53, "a": -0.049}, "volume_above_measured_percent": -2.7, "vCPU_hours": 0.042, "longest_run": "Our DFT code, r²SCAN+D4 single point (8 atoms, 54 k-points, spin-polarised): 9 s on 4 vCPUs (AMD EPYC)"}, {"method": "r²SCAN+rVV10", "program": "our DFT code", "values": {"volume": 19.0, "a": 5.337}, "minus_measured": {"volume": -0.59, "a": -0.054}, "volume_above_measured_percent": -3.0, "vCPU_hours": 0.059, "longest_run": "Our DFT code, r²SCAN+rVV10 relaxation (8 atoms, 54 k-points, 4 steps): 15 s on 4 vCPUs (AMD EPYC)"}, {"method": "r²SCAN-L", "program": "VASP 6.6.1", "values": {"volume": 19.63, "a": 5.395}, "minus_measured": {"volume": 0.04, "a": 0.004}, "volume_above_measured_percent": 0.2}, {"method": "SCAN", "program": "VASP 6.6.1", "values": {"volume": 19.2, "a": 5.356}, "minus_measured": {"volume": -0.39, "a": -0.035}, "volume_above_measured_percent": -1.9}], "functionals with a Hubbard U": [{"method": "PBE+U", "program": "our DFT code", "values": {"volume": 20.18, "a": 5.445}, "minus_measured": {"volume": 0.59, "a": 0.054}, "volume_above_measured_percent": 3.0, "vCPU_hours": 0.08, "longest_run": "Our DFT code, PBE+U relaxation (8 atoms, 54 k-points, 5 steps): 25 s on 4 vCPUs (AMD EPYC)"}], "hybrid functionals": [{"method": "B3LYP", "program": "our DFT code", "values": {"volume": 21.57, "a": 5.567}, "minus_measured": {"volume": 1.98, "a": 0.176}, "volume_above_measured_percent": 10.1, "vCPU_hours": 0.66, "longest_run": "Our DFT code, B3LYP relaxation (8 atoms, 32 k-points, 5 steps): 91 s on 16 vCPUs (AMD EPYC)"}, {"method": "HSE06", "program": "our DFT code", "values": {"volume": 20.32, "a": 5.458}, "minus_measured": {"volume": 0.73, "a": 0.067}, "volume_above_measured_percent": 3.8, "vCPU_hours": 0.53, "longest_run": "Our DFT code, HSE06 relaxation (8 atoms, 32 k-points, 6 steps): 56 s on 16 vCPUs (AMD EPYC)"}, {"method": "HSE06+D3", "program": "our DFT code", "values": {"volume": 18.77, "a": 5.315}, "minus_measured": {"volume": -0.82, "a": -0.076}, "volume_above_measured_percent": -4.1, "vCPU_hours": 0.34, "longest_run": "Our DFT code, HSE06+D3 relaxation (8 atoms, 32 k-points, 4 steps): 30 s on 16 vCPUs (AMD EPYC)"}, {"method": "HSEsol", "program": "our DFT code", "values": {"volume": 19.38, "a": 5.372}, "minus_measured": {"volume": -0.21, "a": -0.019}, "volume_above_measured_percent": -1.0, "vCPU_hours": 0.45, "longest_run": "Our DFT code, HSEsol single point with band energies (8 atoms, 5×5×5 k-mesh, bands at 4 k-points): 60 s on 16 vCPUs (AMD EPYC)"}, {"method": "PBE0", "program": "our DFT code", "values": {"volume": 20.26, "a": 5.452}, "minus_measured": {"volume": 0.67, "a": 0.061}, "volume_above_measured_percent": 3.4, "vCPU_hours": 0.4, "longest_run": "Our DFT code, PBE0 relaxation (8 atoms, 32 k-points, 5 steps): 41 s on 16 vCPUs (AMD EPYC)"}, {"method": "r²SCAN0", "program": "our DFT code", "values": {"volume": 19.91, "a": 5.421}, "minus_measured": {"volume": 0.32, "a": 0.03}, "volume_above_measured_percent": 1.7, "vCPU_hours": 0.57, "longest_run": "Our DFT code, r²SCAN0 single point with band energies (8 atoms, 5×5×5 k-mesh, bands at 3 k-points): 65 s on 16 vCPUs (AMD EPYC)"}, {"method": "r²SCANh", "program": "our DFT code", "values": {"volume": 19.59, "a": 5.392}, "minus_measured": {"volume": 0.0, "a": 0.001}, "volume_above_measured_percent": 0.0, "vCPU_hours": 0.35, "longest_run": "Our DFT code, r²SCANh single point with band energies (8 atoms, 5×5×5 k-mesh, bands at 4 k-points): 39 s on 16 vCPUs (AMD EPYC)"}]}}